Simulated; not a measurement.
{"formula": "Nb5Si3", "space_group": "I4/mcm", "property": "cell", "units": {"volume": "Å³ per atom", "a": "Å", "c": "Å"}, "notes": ["The measured volume is a single paper's, mostly at room temperature, and other papers' can differ from it by 1 or 2%.", "A calculated cell leaves out zero-point and thermal expansion, unless its method names them.", "The starting structure is a measured one from the Crystallography Open Database, with 16 atoms in the primitive cell.", "A method without structure_from relaxed the crystal itself. Its time sums all of its runs on this crystal, with any search of magnetic orders. A method with structure_from starts from that ground state, whose runs its time leaves out, and so does one with relaxed_again_from, which then relaxes the crystal by its own method. Runs on elements and free atoms, which many crystals share, are mostly left out too. Machines differ, so like runs' times can differ severalfold. K-points are counted before symmetry."], "measured": [{"quantity": "volume", "value": 16.03, "conditions": "at an unlisted temperature", "source": "Monatshefte für Chemie 86, 859, 1955; COD 1528784"}, {"quantity": "a", "value": 6.57, "conditions": "at an unlisted temperature", "source": "Monatshefte für Chemie 86, 859, 1955; COD 1528784"}, {"quantity": "c", "value": 11.884, "conditions": "at an unlisted temperature", "source": "Monatshefte für Chemie 86, 859, 1955; COD 1528784"}], "calculated": {"learned potentials": [{"method": "MACE-MPA-0 (a learned potential that was trained on PBE), at its own relaxed structure and not DFT's", "program": "UPET 0.3.1; MACE 0.3.16; ASE 3.30", "calculation": "a look by learned potentials", "values": {"volume": 16.13}, "minus_measured": {"volume": 0.1}, "vCPU_hours": 0.26, "longest_run": "The learned potentials MACE-MPA-0, PET-MAD, PET-OMat and PET-OMATPES, relaxation in each (16 atoms): 38 s on 4 vCPUs (AMD EPYC)", "time_is_shared_with": ["PET-MAD", "PET-OMATPES", "PET-OMat"]}, {"method": "PET-MAD (a learned potential that was trained on r²SCAN), at its own relaxed structure and not DFT's", "program": "UPET 0.3.1; MACE 0.3.16; ASE 3.30", "calculation": "a look by learned potentials", "values": {"volume": 16.14}, "minus_measured": {"volume": 0.11}, "vCPU_hours": 0.26, "longest_run": "The learned potentials MACE-MPA-0, PET-MAD, PET-OMat and PET-OMATPES, relaxation in each (16 atoms): 38 s on 4 vCPUs (AMD EPYC)", "time_is_shared_with": ["PET-OMATPES", "PET-OMat", "MACE-MPA-0"]}, {"method": "PET-OMat (a learned potential that was trained on PBE), at its own relaxed structure and not DFT's", "program": "UPET 0.3.1; MACE 0.3.16; ASE 3.30", "calculation": "a look by learned potentials", "values": {"volume": 16.3}, "minus_measured": {"volume": 0.27}, "vCPU_hours": 0.26, "longest_run": "The learned potentials MACE-MPA-0, PET-MAD, PET-OMat and PET-OMATPES, relaxation in each (16 atoms): 38 s on 4 vCPUs (AMD EPYC)", "time_is_shared_with": ["PET-MAD", "PET-OMATPES", "MACE-MPA-0"]}, {"method": "PET-OMATPES (a learned potential that was trained on r²SCAN), at its own relaxed structure and not DFT's", "program": "UPET 0.3.1; MACE 0.3.16; ASE 3.30", "calculation": "a look by learned potentials", "values": {"volume": 16.24}, "minus_measured": {"volume": 0.21}, "vCPU_hours": 0.26, "longest_run": "The learned potentials MACE-MPA-0, PET-MAD, PET-OMat and PET-OMATPES, relaxation in each (16 atoms): 38 s on 4 vCPUs (AMD EPYC)", "time_is_shared_with": ["PET-MAD", "PET-OMat", "MACE-MPA-0"]}], "the local density approximation": [{"method": "LDA", "program": "our DFT code", "values": {"volume": 15.55, "a": 6.512, "c": 11.732}, "minus_measured": {"volume": -0.48, "a": -0.058, "c": -0.152}, "volume_above_measured_percent": -3.0, "vCPU_hours": 0.23, "longest_run": "Our DFT code, LDA relaxation (16 atoms, 144 k-points, 6 steps): 47 s on 4 vCPUs (Intel Xeon)"}], "GGAs": [{"method": "AM05", "program": "VASP 6.6.1", "values": {"volume": 15.76, "a": 6.54, "c": 11.792}, "minus_measured": {"volume": -0.27, "a": -0.03, "c": -0.092}, "volume_above_measured_percent": -1.7}, {"method": "BLYP", "program": "our DFT code", "values": {"volume": 16.86, "a": 6.683, "c": 12.077}, "minus_measured": {"volume": 0.83, "a": 0.113, "c": 0.193}, "volume_above_measured_percent": 5.2, "vCPU_hours": 0.25, "longest_run": "Our DFT code, BLYP single point (16 atoms, 392 k-points): 54 s on 4 vCPUs (Intel Xeon)"}, {"method": "PBE", "program": "VASP 6.6.1", "values": {"volume": 16.24, "a": 6.601, "c": 11.922}, "minus_measured": {"volume": 0.21, "a": 0.031, "c": 0.038}, "volume_above_measured_percent": 1.3}, {"method": "PBE", "program": "our DFT code", "values": {"volume": 16.23, "a": 6.601, "c": 11.922}, "minus_measured": {"volume": 0.2, "a": 0.031, "c": 0.038}, "volume_above_measured_percent": 1.3, "vCPU_hours": 0.24, "longest_run": "Our DFT code, PBE relaxation (16 atoms, 144 k-points, 5 steps): 43 s on 4 vCPUs (Intel Xeon)"}, {"method": "PBEsol", "program": "our DFT code", "values": {"volume": 15.82, "a": 6.548, "c": 11.807}, "minus_measured": {"volume": -0.21, "a": -0.022, "c": -0.077}, "volume_above_measured_percent": -1.3, "vCPU_hours": 0.27, "longest_run": "Our DFT code, PBEsol single point (16 atoms, 432 k-points): 60 s on 4 vCPUs (Intel Xeon)"}, {"method": "PBEsol", "program": "VASP 6.6.1", "values": {"volume": 15.83, "a": 6.549, "c": 11.811}, "minus_measured": {"volume": -0.2, "a": -0.021, "c": -0.073}, "volume_above_measured_percent": -1.2}, {"method": "revPBE", "program": "our DFT code", "values": {"volume": 16.41, "a": 6.624, "c": 11.966}, "minus_measured": {"volume": 0.38, "a": 0.054, "c": 0.082}, "volume_above_measured_percent": 2.3, "vCPU_hours": 0.25, "longest_run": "Our DFT code, revPBE relaxation (16 atoms, 144 k-points, 6 steps): 46 s on 4 vCPUs (Intel Xeon)"}, {"method": "RPBE", "program": "our DFT code", "values": {"volume": 16.47, "a": 6.632, "c": 11.982}, "minus_measured": {"volume": 0.44, "a": 0.062, "c": 0.098}, "volume_above_measured_percent": 2.8, "vCPU_hours": 0.25, "longest_run": "Our DFT code, RPBE relaxation (16 atoms, 144 k-points, 6 steps): 47 s on 4 vCPUs (Intel Xeon)"}], "GGAs with dispersion forces": [{"method": "BEEF-vdW", "program": "VASP 6.6.1", "values": {"volume": 16.22, "a": 6.599, "c": 11.92}, "minus_measured": {"volume": 0.19, "a": 0.029, "c": 0.036}, "volume_above_measured_percent": 1.2}, {"method": "optB86b-vdW", "program": "VASP 6.6.1", "values": {"volume": 16.07, "a": 6.581, "c": 11.872}, "minus_measured": {"volume": 0.04, "a": 0.011, "c": -0.012}, "volume_above_measured_percent": 0.2}, {"method": "optB88-vdW", "program": "VASP 6.6.1", "values": {"volume": 16.29, "a": 6.61, "c": 11.928}, "minus_measured": {"volume": 0.26, "a": 0.04, "c": 0.044}, "volume_above_measured_percent": 1.6}, {"method": "PBE+D3", "program": "our DFT code", "values": {"volume": 15.7, "a": 6.532, "c": 11.776}, "minus_measured": {"volume": -0.33, "a": -0.038, "c": -0.108}, "volume_above_measured_percent": -2.1, "vCPU_hours": 0.24, "longest_run": "Our DFT code, PBE+D3 relaxation (16 atoms, 144 k-points, 6 steps): 48 s on 4 vCPUs (Intel Xeon)"}, {"method": "rev-vdW-DF2", "program": "VASP 6.6.1", "values": {"volume": 16.08, "a": 6.583, "c": 11.876}, "minus_measured": {"volume": 0.05, "a": 0.013, "c": -0.008}, "volume_above_measured_percent": 0.3}, {"method": "revPBE+D3", "program": "our DFT code", "values": {"volume": 15.39, "a": 6.491, "c": 11.691}, "minus_measured": {"volume": -0.64, "a": -0.079, "c": -0.193}, "volume_above_measured_percent": -4.0, "vCPU_hours": 0.24, "longest_run": "Our DFT code, revPBE+D3 relaxation (16 atoms, 144 k-points, 6 steps): 46 s on 4 vCPUs (Intel Xeon)"}, {"method": "rVV10", "program": "VASP 6.6.1", "values": {"volume": 16.45, "a": 6.628, "c": 11.984}, "minus_measured": {"volume": 0.42, "a": 0.058, "c": 0.1}, "volume_above_measured_percent": 2.6}, {"method": "vdW-DF-cx", "program": "VASP 6.6.1", "values": {"volume": 15.93, "a": 6.563, "c": 11.834}, "minus_measured": {"volume": -0.1, "a": -0.007, "c": -0.05}, "volume_above_measured_percent": -0.6}, {"method": "vdW-DF2", "program": "VASP 6.6.1", "values": {"volume": 17.06, "a": 6.707, "c": 12.133}, "minus_measured": {"volume": 1.03, "a": 0.137, "c": 0.249}, "volume_above_measured_percent": 6.4}, {"method": "vdW-DF3-opt2", "program": "VASP 6.6.1", "values": {"volume": 16.04, "a": 6.577, "c": 11.864}, "minus_measured": {"volume": 0.01, "a": 0.007, "c": -0.02}, "volume_above_measured_percent": 0.1}], "meta-GGAs": [{"method": "LAK", "program": "VASP 6.6.1", "values": {"volume": 16.54, "a": 6.641, "c": 12.005}, "minus_measured": {"volume": 0.51, "a": 0.071, "c": 0.121}, "volume_above_measured_percent": 3.2}, {"method": "MS2", "program": "VASP 6.6.1", "values": {"volume": 15.97, "a": 6.565, "c": 11.857}, "minus_measured": {"volume": -0.06, "a": -0.005, "c": -0.027}, "volume_above_measured_percent": -0.4}, {"method": "OFR2", "program": "VASP 6.6.1", "values": {"volume": 15.96, "a": 6.565, "c": 11.848}, "minus_measured": {"volume": -0.07, "a": -0.005, "c": -0.036}, "volume_above_measured_percent": -0.5}, {"method": "revTPSS", "program": "VASP 6.6.1", "values": {"volume": 15.91, "a": 6.558, "c": 11.834}, "minus_measured": {"volume": -0.12, "a": -0.012, "c": -0.05}, "volume_above_measured_percent": -0.8}, {"method": "r²SCAN", "program": "our DFT code", "values": {"volume": 16.11, "a": 6.586, "c": 11.882}, "minus_measured": {"volume": 0.08, "a": 0.016, "c": -0.002}, "volume_above_measured_percent": 0.5, "vCPU_hours": 0.16, "longest_run": "Our DFT code, r²SCAN single point (16 atoms, 147 k-points, spin-polarised, light settings): 14 s on 4 vCPUs (AMD EPYC)"}, {"method": "r²SCAN", "program": "VASP 6.6.1", "values": {"volume": 16.11, "a": 6.586, "c": 11.881}, "minus_measured": {"volume": 0.08, "a": 0.016, "c": -0.003}, "volume_above_measured_percent": 0.5}, {"method": "r²SCAN", "program": "ABINIT 10.8.3", "values": {"volume": 16.08, "a": 6.582, "c": 11.873}, "minus_measured": {"volume": 0.05, "a": 0.012, "c": -0.011}, "volume_above_measured_percent": 0.3}, {"method": "r²SCAN+D3", "program": "our DFT code", "values": {"volume": 15.86, "a": 6.554, "c": 11.817}, "minus_measured": {"volume": -0.17, "a": -0.016, "c": -0.067}, "volume_above_measured_percent": -1.0, "vCPU_hours": 0.23, "longest_run": "Our DFT code, r²SCAN+D3 single point (16 atoms, 147 k-points, spin-polarised, light settings): 56 s on 4 vCPUs (Intel Xeon)"}, {"method": "r²SCAN+D4", "program": "our DFT code", "values": {"volume": 16.01, "a": 6.574, "c": 11.856}, "minus_measured": {"volume": -0.02, "a": 0.004, "c": -0.028}, "volume_above_measured_percent": -0.1, "vCPU_hours": 0.31, "longest_run": "Our DFT code, r²SCAN+D4 single point (16 atoms, 147 k-points, spin-polarised, light settings): 57 s on 4 vCPUs (Intel Xeon)"}, {"method": "r²SCAN+rVV10", "program": "our DFT code", "values": {"volume": 16.01, "a": 6.574, "c": 11.857}, "minus_measured": {"volume": -0.02, "a": 0.004, "c": -0.027}, "volume_above_measured_percent": -0.1, "vCPU_hours": 0.36, "longest_run": "Our DFT code, r²SCAN+rVV10 single point (16 atoms, 32 k-points, spin-polarised): 30 s on 4 vCPUs (Intel Xeon)"}, {"method": "r²SCAN-L", "program": "VASP 6.6.1", "values": {"volume": 16.11, "a": 6.585, "c": 11.89}, "minus_measured": {"volume": 0.08, "a": 0.015, "c": 0.006}, "volume_above_measured_percent": 0.5}, {"method": "SCAN", "program": "VASP 6.6.1", "values": {"volume": 16.04, "a": 6.579, "c": 11.861}, "minus_measured": {"volume": 0.01, "a": 0.009, "c": -0.023}, "volume_above_measured_percent": 0.1}], "hybrid functionals": [{"method": "B3LYP", "program": "our DFT code", "values": {"volume": 16.41, "a": 6.618, "c": 11.992}, "minus_measured": {"volume": 0.38, "a": 0.048, "c": 0.108}, "volume_above_measured_percent": 2.4, "vCPU_hours": 3.3, "longest_run": "Our DFT code, B3LYP relaxation (16 atoms, 75 k-points, 7 steps): 4.6 min on 16 vCPUs (AMD EPYC)"}, {"method": "HSE06", "program": "our DFT code", "values": {"volume": 15.91, "a": 6.552, "c": 11.86}, "minus_measured": {"volume": -0.12, "a": -0.018, "c": -0.024}, "volume_above_measured_percent": -0.8, "vCPU_hours": 3.6, "longest_run": "Our DFT code, HSE06 relaxation (16 atoms, 75 k-points, 6 steps): 7.5 min on 16 vCPUs (Intel Xeon)"}, {"method": "HSE06", "program": "VASP 6.6.1", "values": {"volume": 15.88, "a": 6.56, "c": 11.811}, "minus_measured": {"volume": -0.15, "a": -0.01, "c": -0.073}, "volume_above_measured_percent": -0.9}, {"method": "HSE06+D3", "program": "our DFT code", "values": {"volume": 15.25, "a": 6.462, "c": 11.684}, "minus_measured": {"volume": -0.78, "a": -0.108, "c": -0.2}, "volume_above_measured_percent": -4.9, "vCPU_hours": 5.4, "longest_run": "Our DFT code, HSE06+D3 relaxation (16 atoms, 75 k-points, 6 steps): 9.3 min on 16 vCPUs (Intel Xeon)"}, {"method": "HSEsol", "program": "our DFT code", "values": {"volume": 15.65, "a": 6.517, "c": 11.793}, "minus_measured": {"volume": -0.38, "a": -0.053, "c": -0.091}, "volume_above_measured_percent": -2.3, "vCPU_hours": 3.7, "longest_run": "Our DFT code, HSEsol relaxation (16 atoms, 75 k-points, 6 steps): 7.4 min on 16 vCPUs (Intel Xeon)"}, {"method": "PBE0", "program": "our DFT code", "values": {"volume": 15.9, "a": 6.548, "c": 11.866}, "minus_measured": {"volume": -0.13, "a": -0.022, "c": -0.018}, "volume_above_measured_percent": -0.8, "vCPU_hours": 7.1, "longest_run": "Our DFT code, PBE0 relaxation (16 atoms, 75 k-points, 6 steps): 12 min on 16 vCPUs (Intel Xeon)"}, {"method": "r²SCAN0", "program": "our DFT code", "values": {"volume": 15.84, "a": 6.543, "c": 11.843}, "minus_measured": {"volume": -0.19, "a": -0.027, "c": -0.041}, "volume_above_measured_percent": -1.2, "vCPU_hours": 3.0, "longest_run": "Our DFT code, r²SCAN0 relaxation (16 atoms, 75 k-points, 6 steps): 4.1 min on 16 vCPUs (AMD EPYC)"}, {"method": "r²SCANh", "program": "our DFT code", "values": {"volume": 16.0, "a": 6.564, "c": 11.879}, "minus_measured": {"volume": -0.03, "a": -0.006, "c": -0.005}, "volume_above_measured_percent": -0.2, "vCPU_hours": 2.9, "longest_run": "Our DFT code, r²SCANh single point (16 atoms, 75 k-points, spin-polarised): 3.8 min on 16 vCPUs (Intel Xeon)"}]}}